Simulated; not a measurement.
{"formula": "LiF", "space_group": "Fm-3m", "property": "thermal conductivity of the lattice", "units": {"thermal conductivity of the lattice": "W/(m K)"}, "notes": ["Defects scatter too, so a real sample's value tends to lie below a perfect crystal's.", "The starting structure is a measured one from the Crystallography Open Database, with 2 atoms in the primitive cell.", "A method without structure_from relaxed the crystal itself. Its time sums all of its runs on this crystal, with any search of magnetic orders. A method with structure_from starts from that ground state, whose runs its time leaves out, and so does one with relaxed_again_from, which then relaxes the crystal by its own method. Runs on elements and free atoms, which many crystals share, are mostly left out too. Machines differ, so like runs' times can differ severalfold. K-points are counted before symmetry."], "measured": [{"quantity": "thermal conductivity of the lattice", "value": 14.09, "conditions": "at 300 K", "source": "quoted by Lindsay, Physical Review B, 2016"}], "calculated": {"other methods": [{"method": "Slack's formula on r²SCAN's elastic constants, at 300 K", "program": "dft", "structure_from": "r²SCAN", "calculation": "Christoffel's equation for sound", "notes": ["This is Slack's formula, with a Grüneisen parameter that is only guessed from Poisson's ratio. No scattering of phonons was calculated, and it is often over twofold off."], "values": {"thermal conductivity of the lattice": 46.7}, "minus_measured": {"thermal conductivity of the lattice": 32.6}, "vCPU_hours": 0.0067, "longest_run": "r²SCAN relaxation in a fixed cell for the elastic constants (2 atoms, 10×10×10 k-mesh, 1 step): 4 s on 4 vCPUs (Intel Xeon)"}]}}